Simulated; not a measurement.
{"formula": "YCd4O(BO3)3", "space_group": "Cm", "property": "cell", "units": {"volume": "Å³ per atom", "a": "Å", "b": "Å", "c": "Å", "β": "degrees"}, "notes": ["The measured volume is a single paper's, mostly at room temperature, and other papers' can differ from it by 1 or 2%.", "A calculated cell leaves out zero-point and thermal expansion, unless its method names them.", "The starting structure is a measured one from the Crystallography Open Database, with 18 atoms in the primitive cell.", "The measured cell has been carried to the calculated one's setting, which needn't be its paper's.", "A method without structure_from relaxed the crystal itself. Its time sums all of its runs on this crystal, with any search of magnetic orders. A method with structure_from starts from that ground state, whose runs its time leaves out, and so does one with relaxed_again_from, which then relaxes the crystal by its own method. Runs on elements and free atoms, which many crystals share, are mostly left out too. Machines differ, so like runs' times can differ severalfold. K-points are counted before symmetry."], "measured": [{"quantity": "volume", "value": 11.94, "conditions": "at an unlisted temperature", "source": "Zou et al., Journal of Materials Chemistry, 2012; COD 7208620"}, {"quantity": "a", "value": 7.963, "conditions": "at an unlisted temperature", "source": "Zou et al., Journal of Materials Chemistry, 2012; COD 7208620"}, {"quantity": "b", "value": 15.793, "conditions": "at an unlisted temperature", "source": "Zou et al., Journal of Materials Chemistry, 2012; COD 7208620"}, {"quantity": "c", "value": 3.471, "conditions": "at an unlisted temperature", "source": "Zou et al., Journal of Materials Chemistry, 2012; COD 7208620"}, {"quantity": "β", "value": 100.09, "conditions": "at an unlisted temperature", "source": "Zou et al., Journal of Materials Chemistry, 2012; COD 7208620"}], "calculated": {"the local density approximation": [{"method": "LDA", "program": "our DFT code", "values": {"volume": 11.37, "a": 7.802, "b": 15.468, "c": 3.441, "β": 99.71}, "minus_measured": {"volume": -0.57, "a": -0.161, "b": -0.325, "c": -0.03, "β": -0.38}, "volume_above_measured_percent": -4.7, "vCPU_hours": 0.12, "longest_run": "Our DFT code, LDA single point (18 atoms, 192 k-points): 31 s on 4 vCPUs (Intel Xeon)"}], "GGAs": [{"method": "BLYP", "program": "our DFT code", "values": {"volume": 12.75, "a": 8.113, "b": 16.182, "c": 3.558, "β": 100.62}, "minus_measured": {"volume": 0.81, "a": 0.15, "b": 0.389, "c": 0.087, "β": 0.53}, "volume_above_measured_percent": 6.8, "vCPU_hours": 0.17, "longest_run": "Our DFT code, BLYP single point (18 atoms, 180 k-points): 36 s on 4 vCPUs (Intel Xeon)"}, {"method": "PBE", "program": "VASP 6.6.1", "values": {"volume": 12.3, "a": 8.007, "b": 15.917, "c": 3.531, "β": 100.16}, "minus_measured": {"volume": 0.36, "a": 0.044, "b": 0.124, "c": 0.06, "β": 0.07}, "volume_above_measured_percent": 3.1}, {"method": "PBE", "program": "our DFT code", "values": {"volume": 12.31, "a": 8.011, "b": 15.924, "c": 3.531, "β": 100.21}, "minus_measured": {"volume": 0.37, "a": 0.048, "b": 0.131, "c": 0.06, "β": 0.12}, "volume_above_measured_percent": 3.1, "vCPU_hours": 0.17, "longest_run": "Our DFT code, PBE single point (18 atoms, 192 k-points): 33 s on 4 vCPUs (Intel Xeon)"}, {"method": "PBEsol", "program": "our DFT code", "values": {"volume": 11.78, "a": 7.894, "b": 15.667, "c": 3.482, "β": 99.89}, "minus_measured": {"volume": -0.16, "a": -0.069, "b": -0.126, "c": 0.011, "β": -0.2}, "volume_above_measured_percent": -1.3, "vCPU_hours": 0.13, "longest_run": "Our DFT code, PBEsol single point (18 atoms, 192 k-points): 30 s on 4 vCPUs (Intel Xeon)"}, {"method": "PBEsol", "program": "VASP 6.6.1", "values": {"volume": 11.78, "a": 7.892, "b": 15.659, "c": 3.483, "β": 99.88}, "minus_measured": {"volume": -0.16, "a": -0.071, "b": -0.134, "c": 0.012, "β": -0.21}, "volume_above_measured_percent": -1.3}, {"method": "revPBE", "program": "our DFT code", "values": {"volume": 12.65, "a": 8.091, "b": 16.105, "c": 3.556, "β": 100.56}, "minus_measured": {"volume": 0.71, "a": 0.128, "b": 0.312, "c": 0.085, "β": 0.47}, "volume_above_measured_percent": 6.0, "vCPU_hours": 0.26, "longest_run": "Our DFT code, revPBE single point (18 atoms, 192 k-points): 32 s on 4 vCPUs (Intel Xeon)"}, {"method": "RPBE", "program": "our DFT code", "values": {"volume": 12.79, "a": 8.126, "b": 16.187, "c": 3.564, "β": 100.75}, "minus_measured": {"volume": 0.85, "a": 0.163, "b": 0.394, "c": 0.093, "β": 0.66}, "volume_above_measured_percent": 7.2, "vCPU_hours": 0.18, "longest_run": "Our DFT code, RPBE single point (18 atoms, 180 k-points): 33 s on 4 vCPUs (Intel Xeon)"}], "GGAs with dispersion forces": [{"method": "BEEF-vdW", "program": "VASP 6.6.1", "values": {"volume": 12.46, "a": 8.042, "b": 16.01, "c": 3.541, "β": 100.2}, "minus_measured": {"volume": 0.52, "a": 0.079, "b": 0.217, "c": 0.07, "β": 0.11}, "volume_above_measured_percent": 4.4}, {"method": "optB86b-vdW", "program": "VASP 6.6.1", "values": {"volume": 11.97, "a": 7.94, "b": 15.762, "c": 3.494, "β": 99.73}, "minus_measured": {"volume": 0.03, "a": -0.023, "b": -0.031, "c": 0.023, "β": -0.36}, "volume_above_measured_percent": 0.3}, {"method": "PBE+D3", "program": "our DFT code", "values": {"volume": 12.05, "a": 7.957, "b": 15.804, "c": 3.502, "β": 99.96}, "minus_measured": {"volume": 0.11, "a": -0.006, "b": 0.011, "c": 0.031, "β": -0.13}, "volume_above_measured_percent": 0.9, "vCPU_hours": 0.12, "longest_run": "Our DFT code, PBE+D3 single point (18 atoms, 192 k-points): 25 s on 4 vCPUs (Intel Xeon)"}, {"method": "rev-vdW-DF2", "program": "VASP 6.6.1", "values": {"volume": 12.01, "a": 7.948, "b": 15.782, "c": 3.497, "β": 99.76}, "minus_measured": {"volume": 0.07, "a": -0.015, "b": -0.011, "c": 0.026, "β": -0.33}, "volume_above_measured_percent": 0.6}, {"method": "revPBE+D3", "program": "our DFT code", "values": {"volume": 12.09, "a": 7.971, "b": 15.837, "c": 3.501, "β": 99.86}, "minus_measured": {"volume": 0.15, "a": 0.008, "b": 0.044, "c": 0.03, "β": -0.23}, "volume_above_measured_percent": 1.3, "vCPU_hours": 0.14, "longest_run": "Our DFT code, revPBE+D3 single point (18 atoms, 192 k-points): 29 s on 4 vCPUs (Intel Xeon)"}, {"method": "rVV10", "program": "VASP 6.6.1", "values": {"volume": 12.3, "a": 8.009, "b": 15.921, "c": 3.526, "β": 99.89}, "minus_measured": {"volume": 0.36, "a": 0.046, "b": 0.128, "c": 0.055, "β": -0.2}, "volume_above_measured_percent": 3.1}, {"method": "vdW-DF-cx", "program": "VASP 6.6.1", "values": {"volume": 11.85, "a": 7.915, "b": 15.711, "c": 3.481, "β": 99.65}, "minus_measured": {"volume": -0.09, "a": -0.048, "b": -0.082, "c": 0.01, "β": -0.44}, "volume_above_measured_percent": -0.7}, {"method": "vdW-DF2", "program": "VASP 6.6.1", "values": {"volume": 12.85, "a": 8.126, "b": 16.188, "c": 3.574, "β": 100.18}, "minus_measured": {"volume": 0.91, "a": 0.163, "b": 0.395, "c": 0.103, "β": 0.09}, "volume_above_measured_percent": 7.7}, {"method": "vdW-DF3-opt2", "program": "VASP 6.6.1", "values": {"volume": 11.94, "a": 7.932, "b": 15.747, "c": 3.492, "β": 99.74}, "minus_measured": {"volume": 0.0, "a": -0.031, "b": -0.046, "c": 0.021, "β": -0.35}, "volume_above_measured_percent": 0.0}], "meta-GGAs": [{"method": "LAK", "program": "VASP 6.6.1", "values": {"volume": 12.27, "a": 8.005, "b": 15.911, "c": 3.525, "β": 100.27}, "minus_measured": {"volume": 0.33, "a": 0.042, "b": 0.118, "c": 0.054, "β": 0.18}, "volume_above_measured_percent": 2.8}, {"method": "MS2", "program": "VASP 6.6.1", "values": {"volume": 11.85, "a": 7.908, "b": 15.68, "c": 3.493, "β": 100.01}, "minus_measured": {"volume": -0.09, "a": -0.055, "b": -0.113, "c": 0.022, "β": -0.08}, "volume_above_measured_percent": -0.8}, {"method": "revTPSS", "program": "VASP 6.6.1", "values": {"volume": 11.98, "a": 7.947, "b": 15.732, "c": 3.501, "β": 99.97}, "minus_measured": {"volume": 0.04, "a": -0.016, "b": -0.061, "c": 0.03, "β": -0.12}, "volume_above_measured_percent": 0.3}, {"method": "r²SCAN", "program": "our DFT code", "values": {"volume": 11.9, "a": 7.924, "b": 15.726, "c": 3.491, "β": 99.99}, "minus_measured": {"volume": -0.04, "a": -0.039, "b": -0.067, "c": 0.02, "β": -0.1}, "volume_above_measured_percent": -0.3, "vCPU_hours": 0.23, "longest_run": "Our DFT code, r²SCAN single point (18 atoms, 48 k-points, spin-polarised): 25 s on 4 vCPUs (Intel Xeon)"}, {"method": "r²SCAN", "program": "VASP 6.6.1", "values": {"volume": 11.9, "a": 7.924, "b": 15.725, "c": 3.49, "β": 99.98}, "minus_measured": {"volume": -0.04, "a": -0.039, "b": -0.068, "c": 0.019, "β": -0.11}, "volume_above_measured_percent": -0.3}, {"method": "r²SCAN", "program": "ABINIT 10.8.3", "values": {"volume": 11.9, "a": 7.927, "b": 15.732, "c": 3.489, "β": 99.97}, "minus_measured": {"volume": -0.04, "a": -0.036, "b": -0.061, "c": 0.018, "β": -0.12}, "volume_above_measured_percent": -0.3}, {"method": "r²SCAN+D3", "program": "our DFT code", "values": {"volume": 11.79, "a": 7.903, "b": 15.674, "c": 3.477, "β": 99.9}, "minus_measured": {"volume": -0.15, "a": -0.06, "b": -0.119, "c": 0.006, "β": -0.19}, "volume_above_measured_percent": -1.3, "vCPU_hours": 0.15, "longest_run": "Our DFT code, r²SCAN+D3 single point (18 atoms, 48 k-points, spin-polarised): 26 s on 4 vCPUs (Intel Xeon)"}, {"method": "r²SCAN+D4", "program": "our DFT code", "values": {"volume": 11.8, "a": 7.903, "b": 15.676, "c": 3.48, "β": 99.91}, "minus_measured": {"volume": -0.14, "a": -0.06, "b": -0.117, "c": 0.009, "β": -0.18}, "volume_above_measured_percent": -1.2, "vCPU_hours": 0.17, "longest_run": "Our DFT code, r²SCAN+D4 single point (18 atoms, 48 k-points, spin-polarised): 27 s on 4 vCPUs (Intel Xeon)"}, {"method": "r²SCAN+rVV10", "program": "our DFT code", "values": {"volume": 11.77, "a": 7.898, "b": 15.661, "c": 3.476, "β": 99.82}, "minus_measured": {"volume": -0.17, "a": -0.065, "b": -0.132, "c": 0.005, "β": -0.27}, "volume_above_measured_percent": -1.4, "vCPU_hours": 0.17, "longest_run": "Our DFT code, r²SCAN+rVV10 single point with band energies (18 atoms, 48 k-points, bands at 10 k-points): 15 s on 4 vCPUs (Intel Xeon)"}, {"method": "SCAN", "program": "VASP 6.6.1", "values": {"volume": 11.83, "a": 7.908, "b": 15.698, "c": 3.483, "β": 99.95}, "minus_measured": {"volume": -0.11, "a": -0.055, "b": -0.095, "c": 0.012, "β": -0.14}, "volume_above_measured_percent": -0.9}], "hybrid functionals": [{"method": "B3LYP", "program": "our DFT code", "values": {"volume": 12.3, "a": 8.009, "b": 15.966, "c": 3.522, "β": 100.42}, "minus_measured": {"volume": 0.36, "a": 0.046, "b": 0.173, "c": 0.051, "β": 0.33}, "volume_above_measured_percent": 3.0, "vCPU_hours": 0.94, "longest_run": "Our DFT code, B3LYP single point with band energies (18 atoms, 48 k-points, bands at 2 k-points): 95 s on 16 vCPUs (Intel Xeon)"}, {"method": "HSE06", "program": "our DFT code", "values": {"volume": 11.94, "a": 7.929, "b": 15.769, "c": 3.494, "β": 100.18}, "minus_measured": {"volume": 0.0, "a": -0.034, "b": -0.024, "c": 0.023, "β": 0.09}, "volume_above_measured_percent": 0.1, "vCPU_hours": 0.88, "longest_run": "Our DFT code, HSE06 single point with band energies (18 atoms, 48 k-points, bands at 1 k-point): 86 s on 16 vCPUs (Intel Xeon)"}, {"method": "HSE06", "program": "VASP 6.6.1", "values": {"volume": 11.93, "a": 7.925, "b": 15.756, "c": 3.495, "β": 100.18}, "minus_measured": {"volume": -0.01, "a": -0.038, "b": -0.037, "c": 0.024, "β": 0.09}, "volume_above_measured_percent": -0.1}, {"method": "HSE06+D3", "program": "our DFT code", "values": {"volume": 11.67, "a": 7.87, "b": 15.634, "c": 3.465, "β": 99.95}, "minus_measured": {"volume": -0.27, "a": -0.093, "b": -0.159, "c": -0.006, "β": -0.14}, "volume_above_measured_percent": -2.3, "vCPU_hours": 0.58, "longest_run": "Our DFT code, HSE06 single point with band energies (18 atoms, 48 k-points, bands at 1 k-point): 41 s on 16 vCPUs (Intel Xeon)"}, {"method": "HSEsol", "program": "our DFT code", "values": {"volume": 11.58, "a": 7.847, "b": 15.588, "c": 3.461, "β": 99.91}, "minus_measured": {"volume": -0.36, "a": -0.116, "b": -0.205, "c": -0.01, "β": -0.18}, "volume_above_measured_percent": -3.0, "vCPU_hours": 3.7, "longest_run": "Our DFT code, HSEsol single point with band energies (18 atoms, 48 k-points, bands at 1 k-point): 7.6 min on 16 vCPUs (AMD EPYC)"}, {"method": "PBE0", "program": "our DFT code", "values": {"volume": 11.93, "a": 7.925, "b": 15.761, "c": 3.493, "β": 100.15}, "minus_measured": {"volume": -0.01, "a": -0.038, "b": -0.032, "c": 0.022, "β": 0.06}, "volume_above_measured_percent": -0.1, "vCPU_hours": 0.68, "longest_run": "Our DFT code, PBE0 relaxation (18 atoms, 24 k-points, 6 steps): 45 s on 16 vCPUs (AMD EPYC)"}, {"method": "r²SCAN0", "program": "our DFT code", "values": {"volume": 11.72, "a": 7.881, "b": 15.655, "c": 3.472, "β": 100.04}, "minus_measured": {"volume": -0.22, "a": -0.082, "b": -0.138, "c": 0.001, "β": -0.05}, "volume_above_measured_percent": -1.8, "vCPU_hours": 0.93, "longest_run": "Our DFT code, r²SCAN0 single point with band energies (18 atoms, 48 k-points, bands at 1 k-point): 98 s on 16 vCPUs (Intel Xeon)"}, {"method": "r²SCANh", "program": "our DFT code", "values": {"volume": 11.82, "a": 7.906, "b": 15.698, "c": 3.483, "β": 100.02}, "minus_measured": {"volume": -0.12, "a": -0.057, "b": -0.095, "c": 0.012, "β": -0.07}, "volume_above_measured_percent": -1.0, "vCPU_hours": 0.89, "longest_run": "Our DFT code, r²SCANh single point with band energies (18 atoms, 48 k-points, bands at 1 k-point): 90 s on 16 vCPUs (Intel Xeon)"}]}, "without_a_value": [{"methods": ["AM05 in VASP"], "why": "Our set-up doesn't run it."}, {"methods": ["optB88-vdW in VASP"], "why": "Our set-up doesn't run it."}, {"methods": ["r²SCAN-L in VASP"], "why": "Our set-up doesn't run it."}, {"methods": ["OFR2 in VASP"], "why": "Our set-up doesn't run it."}]}